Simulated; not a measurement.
{"formula": "CsMnBr3", "space_group": "P6_3/mmc", "property": "cell", "units": {"volume": "Å³ per atom", "a": "Å", "c": "Å"}, "notes": ["The measured volume is a single paper's, mostly at room temperature, and other papers' can differ from it by 1 or 2%.", "A calculated cell leaves out zero-point and thermal expansion, unless its method names them.", "The starting structure is a measured one from the Crystallography Open Database, with 10 atoms in the primitive cell.", "The ground states with a U are in r²SCAN+U+rVV10 (U = 1.7 eV on Mn) and PBE+U (U = 3.9 eV on Mn).", "Each ground state has the lowest of a few collinear magnetic orders, which needn't be the real crystal's.", "A method without structure_from relaxed the crystal itself. Its time sums all of its runs on this crystal, with any search of magnetic orders. A method with structure_from starts from that ground state, whose runs its time leaves out, and so does one with relaxed_again_from, which then relaxes the crystal by its own method. Runs on elements and free atoms, which many crystals share, are mostly left out too. Machines differ, so like runs' times can differ severalfold. K-points are counted before symmetry."], "measured": [{"quantity": "volume", "value": 32.76, "conditions": "at an unlisted temperature", "source": "Seifert and Dau, Zeitschrift für anorganische und allgemeine Chemie 391, 302, 1972; COD 1532232"}, {"quantity": "a", "value": 7.618, "conditions": "at an unlisted temperature", "source": "Seifert and Dau, Zeitschrift für anorganische und allgemeine Chemie 391, 302, 1972; COD 1532232"}, {"quantity": "c", "value": 6.519, "conditions": "at an unlisted temperature", "source": "Seifert and Dau, Zeitschrift für anorganische und allgemeine Chemie 391, 302, 1972; COD 1532232"}], "calculated": {"the local density approximation": [{"method": "LDA", "program": "our DFT code", "values": {"volume": 28.61, "a": 7.334, "c": 6.141}, "minus_measured": {"volume": -4.15, "a": -0.284, "c": -0.378}, "volume_above_measured_percent": -12.7, "magnetic_order": "antiferromagnetic", "vCPU_hours": 0.68, "longest_run": "Our DFT code, LDA relaxation (20 atoms, 18 k-points, spin-polarised, 5 steps): 38 s on 16 vCPUs (AMD EPYC)"}], "GGAs": [{"method": "AM05", "program": "VASP 6.6.1", "values": {"volume": 33.35, "a": 7.743, "c": 6.422}, "minus_measured": {"volume": 0.59, "a": 0.125, "c": -0.097}, "volume_above_measured_percent": 1.8, "magnetic_order": "antiferromagnetic"}, {"method": "BLYP", "program": "our DFT code", "values": {"volume": 37.96, "a": 8.078, "c": 6.719}, "minus_measured": {"volume": 5.2, "a": 0.46, "c": 0.2}, "volume_above_measured_percent": 15.9, "magnetic_order": "antiferromagnetic", "vCPU_hours": 0.76, "longest_run": "Our DFT code, BLYP relaxation (10 atoms, 80 k-points, spin-polarised, 6 steps): 2.3 min on 4 vCPUs (Intel Xeon)"}, {"method": "PBE", "program": "our DFT code", "values": {"volume": 34.57, "a": 7.829, "c": 6.514}, "minus_measured": {"volume": 1.81, "a": 0.211, "c": -0.005}, "volume_above_measured_percent": 5.5, "magnetic_order": "antiferromagnetic", "vCPU_hours": 1.1, "longest_run": "Our DFT code, PBE relaxation (10 atoms, 36 k-points, spin-polarised, 5 steps): 92 s on 4 vCPUs (Intel Xeon)"}, {"method": "PBEsol", "program": "our DFT code", "values": {"volume": 31.07, "a": 7.54, "c": 6.31}, "minus_measured": {"volume": -1.69, "a": -0.078, "c": -0.209}, "volume_above_measured_percent": -5.2, "magnetic_order": "antiferromagnetic", "vCPU_hours": 0.8, "longest_run": "Our DFT code, PBEsol relaxation (20 atoms, 18 k-points, spin-polarised, 5 steps): 52 s on 16 vCPUs (AMD EPYC)"}, {"method": "revPBE", "program": "our DFT code", "values": {"volume": 38.42, "a": 8.147, "c": 6.683}, "minus_measured": {"volume": 5.66, "a": 0.529, "c": 0.164}, "volume_above_measured_percent": 17.3, "magnetic_order": "antiferromagnetic", "vCPU_hours": 0.64, "longest_run": "Our DFT code, revPBE relaxation (10 atoms, 36 k-points, spin-polarised, 6 steps): 2.0 min on 4 vCPUs (Intel Xeon)"}, {"method": "RPBE", "program": "our DFT code", "values": {"volume": 39.21, "a": 8.208, "c": 6.721}, "minus_measured": {"volume": 6.45, "a": 0.59, "c": 0.202}, "volume_above_measured_percent": 19.7, "magnetic_order": "antiferromagnetic", "vCPU_hours": 0.8, "longest_run": "Our DFT code, RPBE relaxation (10 atoms, 36 k-points, spin-polarised, 6 steps): 53 s on 4 vCPUs (Intel Xeon)"}], "GGAs with dispersion forces": [{"method": "BEEF-vdW", "program": "VASP 6.6.1", "values": {"volume": 36.0, "a": 7.925, "c": 6.619}, "minus_measured": {"volume": 3.24, "a": 0.307, "c": 0.1}, "volume_above_measured_percent": 9.9, "magnetic_order": "antiferromagnetic"}, {"method": "optB86b-vdW", "program": "VASP 6.6.1", "values": {"volume": 31.44, "a": 7.559, "c": 6.354}, "minus_measured": {"volume": -1.32, "a": -0.059, "c": -0.165}, "volume_above_measured_percent": -4.1, "magnetic_order": "antiferromagnetic"}, {"method": "optB88-vdW", "program": "VASP 6.6.1", "values": {"volume": 31.87, "a": 7.588, "c": 6.39}, "minus_measured": {"volume": -0.89, "a": -0.03, "c": -0.129}, "volume_above_measured_percent": -2.7, "magnetic_order": "antiferromagnetic"}, {"method": "PBE+D3", "program": "our DFT code", "values": {"volume": 32.09, "a": 7.62, "c": 6.381}, "minus_measured": {"volume": -0.67, "a": 0.002, "c": -0.138}, "volume_above_measured_percent": -2.1, "magnetic_order": "antiferromagnetic", "vCPU_hours": 0.57, "longest_run": "Our DFT code, PBE+D3 relaxation (10 atoms, 36 k-points, spin-polarised, 5 steps): 88 s on 4 vCPUs (Intel Xeon)"}, {"method": "rev-vdW-DF2", "program": "VASP 6.6.1", "values": {"volume": 31.59, "a": 7.57, "c": 6.366}, "minus_measured": {"volume": -1.17, "a": -0.048, "c": -0.153}, "volume_above_measured_percent": -3.6, "magnetic_order": "antiferromagnetic"}, {"method": "revPBE+D3", "program": "our DFT code", "caution": "Some of these results are doubtful; see the notes after them.", "values": {"volume": 32.95, "a": 7.696, "c": 6.423}, "minus_measured": {"volume": 0.19, "a": 0.078, "c": -0.096}, "volume_above_measured_percent": 0.6, "magnetic_order": "antiferromagnetic", "vCPU_hours": 0.65, "longest_run": "Our DFT code, revPBE+D3 single point (20 atoms, 72 k-points, spin-polarised): 47 s on 16 vCPUs (Intel Xeon)", "notes_on_the_results": {"notes": ["D3's coefficients change steeply with this crystal's size, which may have given it a false cell, energy, modulus or magnetic order."]}}, {"method": "rVV10", "program": "VASP 6.6.1", "values": {"volume": 31.89, "a": 7.581, "c": 6.407}, "minus_measured": {"volume": -0.87, "a": -0.037, "c": -0.112}, "volume_above_measured_percent": -2.7, "magnetic_order": "antiferromagnetic"}, {"method": "vdW-DF-cx", "program": "VASP 6.6.1", "values": {"volume": 31.27, "a": 7.547, "c": 6.341}, "minus_measured": {"volume": -1.49, "a": -0.071, "c": -0.178}, "volume_above_measured_percent": -4.6, "magnetic_order": "antiferromagnetic"}, {"method": "vdW-DF2", "program": "VASP 6.6.1", "values": {"volume": 34.98, "a": 7.808, "c": 6.624}, "minus_measured": {"volume": 2.22, "a": 0.19, "c": 0.105}, "volume_above_measured_percent": 6.8, "magnetic_order": "antiferromagnetic"}, {"method": "vdW-DF3-opt2", "program": "VASP 6.6.1", "values": {"volume": 31.04, "a": 7.525, "c": 6.33}, "minus_measured": {"volume": -1.72, "a": -0.093, "c": -0.189}, "volume_above_measured_percent": -5.3, "magnetic_order": "antiferromagnetic"}], "meta-GGAs": [{"method": "LAK", "program": "VASP 6.6.1", "values": {"volume": 33.4, "a": 7.666, "c": 6.563}, "minus_measured": {"volume": 0.64, "a": 0.048, "c": 0.044}, "volume_above_measured_percent": 2.0, "magnetic_order": "antiferromagnetic"}, {"method": "MS2", "program": "VASP 6.6.1", "values": {"volume": 33.03, "a": 7.696, "c": 6.44}, "minus_measured": {"volume": 0.27, "a": 0.078, "c": -0.079}, "volume_above_measured_percent": 0.8, "magnetic_order": "antiferromagnetic"}, {"method": "revTPSS", "program": "VASP 6.6.1", "values": {"volume": 33.46, "a": 7.74, "c": 6.449}, "minus_measured": {"volume": 0.7, "a": 0.122, "c": -0.07}, "volume_above_measured_percent": 2.1, "magnetic_order": "antiferromagnetic"}, {"method": "r²SCAN", "program": "our DFT code", "values": {"volume": 33.13, "a": 7.688, "c": 6.473}, "minus_measured": {"volume": 0.37, "a": 0.07, "c": -0.046}, "volume_above_measured_percent": 1.1, "magnetic_order": "antiferromagnetic", "vCPU_hours": 1.0, "longest_run": "Our DFT code, r²SCAN relaxation (10 atoms, 36 k-points, spin-polarised, 5 steps): 2.4 min on 4 vCPUs (Intel Xeon)"}, {"method": "r²SCAN", "program": "VASP 6.6.1", "values": {"volume": 33.13, "a": 7.691, "c": 6.469}, "minus_measured": {"volume": 0.37, "a": 0.073, "c": -0.05}, "volume_above_measured_percent": 1.1, "magnetic_order": "antiferromagnetic"}, {"method": "r²SCAN+D3", "program": "our DFT code", "values": {"volume": 32.08, "a": 7.599, "c": 6.415}, "minus_measured": {"volume": -0.68, "a": -0.019, "c": -0.104}, "volume_above_measured_percent": -2.1, "magnetic_order": "antiferromagnetic", "vCPU_hours": 1.2, "longest_run": "Our DFT code, r²SCAN+D3 relaxation (20 atoms, 18 k-points, spin-polarised, 4 steps): 97 s on 16 vCPUs (AMD EPYC)"}, {"method": "r²SCAN+D4", "program": "our DFT code", "values": {"volume": 32.36, "a": 7.623, "c": 6.43}, "minus_measured": {"volume": -0.4, "a": 0.005, "c": -0.089}, "volume_above_measured_percent": -1.2, "magnetic_order": "antiferromagnetic", "vCPU_hours": 0.77, "longest_run": "Our DFT code, r²SCAN+D4 relaxation (20 atoms, 18 k-points, spin-polarised, 4 steps): 53 s on 16 vCPUs (AMD EPYC)"}, {"method": "r²SCAN+rVV10", "program": "our DFT code", "values": {"volume": 31.57, "a": 7.555, "c": 6.385}, "minus_measured": {"volume": -1.19, "a": -0.063, "c": -0.134}, "volume_above_measured_percent": -3.7, "magnetic_order": "antiferromagnetic", "vCPU_hours": 1.7, "longest_run": "Our DFT code, r²SCAN+rVV10 relaxation (10 atoms, 36 k-points, spin-polarised, 5 steps): 2.0 min on 16 vCPUs (Intel Xeon)"}, {"method": "SCAN", "program": "VASP 6.6.1", "values": {"volume": 32.56, "a": 7.642, "c": 6.438}, "minus_measured": {"volume": -0.2, "a": 0.024, "c": -0.081}, "volume_above_measured_percent": -0.6, "magnetic_order": "antiferromagnetic"}], "functionals with a Hubbard U": [{"method": "PBE+U", "program": "our DFT code", "values": {"volume": 35.59, "a": 7.852, "c": 6.665}, "minus_measured": {"volume": 2.83, "a": 0.234, "c": 0.146}, "volume_above_measured_percent": 8.6, "magnetic_order": "antiferromagnetic", "vCPU_hours": 0.61, "longest_run": "Our DFT code, PBE+U relaxation (10 atoms, 36 k-points, spin-polarised, 4 steps): 37 s on 4 vCPUs (Intel Xeon)"}, {"method": "r²SCAN+U+rVV10", "program": "our DFT code", "values": {"volume": 31.93, "a": 7.566, "c": 6.44}, "minus_measured": {"volume": -0.83, "a": -0.052, "c": -0.079}, "volume_above_measured_percent": -2.5, "magnetic_order": "antiferromagnetic", "vCPU_hours": 1.4, "longest_run": "Our DFT code, r²SCAN+U+rVV10 relaxation (10 atoms, 36 k-points, spin-polarised, 5 steps): 69 s on 16 vCPUs (AMD EPYC)"}], "hybrid functionals": [{"method": "B3LYP", "program": "our DFT code", "values": {"volume": 37.11, "a": 7.993, "c": 6.707}, "minus_measured": {"volume": 4.35, "a": 0.375, "c": 0.188}, "volume_above_measured_percent": 13.3, "magnetic_order": "antiferromagnetic", "vCPU_hours": 2.6, "longest_run": "Our DFT code, B3LYP single point (20 atoms, 6 k-points, spin-polarised): 2.7 min on 16 vCPUs (Intel Xeon)"}, {"method": "HSE06", "program": "our DFT code", "values": {"volume": 34.6, "a": 7.804, "c": 6.561}, "minus_measured": {"volume": 1.84, "a": 0.186, "c": 0.042}, "volume_above_measured_percent": 5.6, "magnetic_order": "antiferromagnetic", "vCPU_hours": 6.5, "longest_run": "Our DFT code, HSE06 relaxation (20 atoms, 6 k-points, spin-polarised, 5 steps): 6.8 min on 16 vCPUs (AMD EPYC)"}, {"method": "HSE06+D3", "program": "our DFT code", "values": {"volume": 31.61, "a": 7.556, "c": 6.392}, "minus_measured": {"volume": -1.15, "a": -0.062, "c": -0.127}, "volume_above_measured_percent": -3.5, "magnetic_order": "antiferromagnetic", "vCPU_hours": 7.1, "longest_run": "Our DFT code, HSE06 single point with band energies (20 atoms, 8 k-points, bands at 5 k-points, spin-polarised): 5.6 min on 16 vCPUs (AMD EPYC)"}, {"method": "HSEsol", "program": "our DFT code", "values": {"volume": 32.09, "a": 7.602, "c": 6.413}, "minus_measured": {"volume": -0.67, "a": -0.016, "c": -0.106}, "volume_above_measured_percent": -2.1, "magnetic_order": "antiferromagnetic", "vCPU_hours": 6.5, "longest_run": "Our DFT code, HSEsol single point (20 atoms, 6 k-points, spin-polarised): 5.4 min on 16 vCPUs (Intel Xeon)"}, {"method": "PBE0", "program": "our DFT code", "values": {"volume": 34.47, "a": 7.786, "c": 6.567}, "minus_measured": {"volume": 1.71, "a": 0.168, "c": 0.048}, "volume_above_measured_percent": 5.2, "magnetic_order": "antiferromagnetic", "vCPU_hours": 2.0, "longest_run": "Our DFT code, PBE0 single point (20 atoms, 6 k-points, spin-polarised): 2.0 min on 16 vCPUs (AMD EPYC)"}, {"method": "r²SCAN0", "program": "our DFT code", "values": {"volume": 33.37, "a": 7.688, "c": 6.518}, "minus_measured": {"volume": 0.61, "a": 0.07, "c": -0.001}, "volume_above_measured_percent": 1.8, "magnetic_order": "antiferromagnetic", "vCPU_hours": 2.9, "longest_run": "Our DFT code, r²SCAN0 single point (20 atoms, 6 k-points, spin-polarised): 3.6 min on 16 vCPUs (Intel Xeon)"}, {"method": "r²SCANh", "program": "our DFT code", "values": {"volume": 33.22, "a": 7.692, "c": 6.483}, "minus_measured": {"volume": 0.46, "a": 0.074, "c": -0.036}, "volume_above_measured_percent": 1.4, "magnetic_order": "antiferromagnetic", "vCPU_hours": 2.1, "longest_run": "Our DFT code, r²SCANh single point (20 atoms, 6 k-points, spin-polarised): 2.4 min on 16 vCPUs (Intel Xeon)"}]}, "without_a_value": [{"methods": ["OFR2 in VASP"], "why": "Our set-up doesn't run it."}]}